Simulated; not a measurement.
{"formula": "MnPt", "space_group": "P4/mmm", "property": "cell", "units": {"volume": "Å³ per atom", "a": "Å", "c": "Å"}, "notes": ["The measured volume is a single paper's, mostly at room temperature, and other papers' can differ from it by 1 or 2%.", "A calculated cell leaves out zero-point and thermal expansion, unless its method names them.", "The starting structure is a measured one from the Crystallography Open Database, with 2 atoms in the primitive cell.", "Each ground state has the lowest of a few collinear magnetic orders, which needn't be the real crystal's.", "A method without structure_from relaxed the crystal itself. Its time sums all of its runs on this crystal, with any search of magnetic orders. A method with structure_from starts from that ground state, whose runs its time leaves out, and so does one with relaxed_again_from, which then relaxes the crystal by its own method. Runs on elements and free atoms, which many crystals share, are mostly left out too. Machines differ, so like runs' times can differ severalfold. K-points are counted before symmetry."], "measured": [{"quantity": "volume", "value": 14.66, "conditions": "at an unlisted temperature", "source": "Philosophical Magazine, Serie 8 10, 291, 1964; COD 1523307"}, {"quantity": "a", "value": 2.83, "conditions": "at an unlisted temperature", "source": "Philosophical Magazine, Serie 8 10, 291, 1964; COD 1523307"}, {"quantity": "c", "value": 3.66, "conditions": "at an unlisted temperature", "source": "Philosophical Magazine, Serie 8 10, 291, 1964; COD 1523307"}], "calculated": {"learned potentials": [{"method": "MACE-MPA-0 (a learned potential that was trained on PBE), at its own relaxed structure and not DFT's", "program": "UPET 0.3.1; MACE 0.3.16; ASE 3.30", "calculation": "a look by learned potentials", "values": {"volume": 15.01}, "minus_measured": {"volume": 0.35}, "vCPU_hours": 0.29, "longest_run": "The learned potentials MACE-MPA-0, PET-MAD, PET-OMat and PET-OMATPES, relaxation in each (4 atoms): 36 s on 4 vCPUs (AMD EPYC)", "time_is_shared_with": ["PET-OMATPES", "PET-OMat"]}, {"method": "PET-OMat (a learned potential that was trained on PBE), at its own relaxed structure and not DFT's", "program": "UPET 0.3.1; MACE 0.3.16; ASE 3.30", "calculation": "a look by learned potentials", "values": {"volume": 14.99}, "minus_measured": {"volume": 0.33}, "vCPU_hours": 0.29, "longest_run": "The learned potentials MACE-MPA-0, PET-MAD, PET-OMat and PET-OMATPES, relaxation in each (4 atoms): 36 s on 4 vCPUs (AMD EPYC)", "time_is_shared_with": ["PET-OMATPES", "MACE-MPA-0"]}, {"method": "PET-OMATPES (a learned potential that was trained on r²SCAN), at its own relaxed structure and not DFT's", "program": "UPET 0.3.1; MACE 0.3.16; ASE 3.30", "calculation": "a look by learned potentials", "values": {"volume": 15.03}, "minus_measured": {"volume": 0.37}, "vCPU_hours": 0.29, "longest_run": "The learned potentials MACE-MPA-0, PET-MAD, PET-OMat and PET-OMATPES, relaxation in each (4 atoms): 36 s on 4 vCPUs (AMD EPYC)", "time_is_shared_with": ["PET-OMat", "MACE-MPA-0"]}], "the local density approximation": [{"method": "LDA", "program": "our DFT code", "values": {"volume": 13.48, "a": 2.713, "c": 3.662}, "minus_measured": {"volume": -1.18, "a": -0.117, "c": 0.002}, "volume_above_measured_percent": -8.1, "magnetic_order": "antiferromagnetic", "vCPU_hours": 0.21, "longest_run": "Our DFT code, LDA relaxation (2 atoms, 7,514 k-points, spin-polarised, 6 steps): 19 s on 4 vCPUs (AMD EPYC)"}], "GGAs": [{"method": "AM05", "program": "VASP 6.6.1", "values": {"volume": 13.88, "a": 2.747, "c": 3.679}, "minus_measured": {"volume": -0.78, "a": -0.083, "c": 0.019}, "volume_above_measured_percent": -5.3, "magnetic_order": "antiferromagnetic"}, {"method": "BLYP", "program": "our DFT code", "values": {"volume": 15.43, "a": 2.869, "c": 3.751}, "minus_measured": {"volume": 0.77, "a": 0.039, "c": 0.091}, "volume_above_measured_percent": 5.3, "magnetic_order": "antiferromagnetic", "vCPU_hours": 0.47, "longest_run": "Our DFT code, BLYP relaxation (2 atoms, 6,292 k-points, spin-polarised, 5 steps): 21 s on 4 vCPUs (AMD EPYC)"}, {"method": "PBE", "program": "VASP 6.6.1", "values": {"volume": 14.64, "a": 2.806, "c": 3.719}, "minus_measured": {"volume": -0.02, "a": -0.024, "c": 0.059}, "volume_above_measured_percent": -0.1, "magnetic_order": "antiferromagnetic"}, {"method": "PBE", "program": "our DFT code", "values": {"volume": 14.63, "a": 2.806, "c": 3.715}, "minus_measured": {"volume": -0.03, "a": -0.024, "c": 0.055}, "volume_above_measured_percent": -0.2, "magnetic_order": "antiferromagnetic", "vCPU_hours": 0.27, "longest_run": "Our DFT code, PBE relaxation (2 atoms, 6,656 k-points, spin-polarised, 6 steps): 26 s on 4 vCPUs (AMD EPYC)"}, {"method": "PBEsol", "program": "our DFT code", "values": {"volume": 13.96, "a": 2.754, "c": 3.681}, "minus_measured": {"volume": -0.7, "a": -0.076, "c": 0.021}, "volume_above_measured_percent": -4.8, "magnetic_order": "antiferromagnetic", "vCPU_hours": 0.26, "longest_run": "Our DFT code, PBEsol single point with band energies (4 atoms, 3,718 k-points, bands at 322 k-points, spin-polarised): 22 s on 4 vCPUs (AMD EPYC)"}, {"method": "PBEsol", "program": "VASP 6.6.1", "values": {"volume": 13.96, "a": 2.754, "c": 3.681}, "minus_measured": {"volume": -0.7, "a": -0.076, "c": 0.021}, "volume_above_measured_percent": -4.8, "magnetic_order": "antiferromagnetic"}, {"method": "revPBE", "program": "our DFT code", "values": {"volume": 14.94, "a": 2.831, "c": 3.728}, "minus_measured": {"volume": 0.28, "a": 0.001, "c": 0.068}, "volume_above_measured_percent": 1.9, "magnetic_order": "antiferromagnetic", "vCPU_hours": 0.32, "longest_run": "Our DFT code, revPBE relaxation (2 atoms, 6,292 k-points, spin-polarised, 6 steps): 24 s on 4 vCPUs (AMD EPYC)"}, {"method": "RPBE", "program": "our DFT code", "values": {"volume": 15.06, "a": 2.84, "c": 3.734}, "minus_measured": {"volume": 0.4, "a": 0.01, "c": 0.074}, "volume_above_measured_percent": 2.7, "magnetic_order": "antiferromagnetic", "vCPU_hours": 0.38, "longest_run": "Our DFT code, RPBE relaxation (4 atoms, 640 k-points, spin-polarised, 13 steps): 24 s on 4 vCPUs (AMD EPYC)"}], "GGAs with dispersion forces": [{"method": "BEEF-vdW", "program": "VASP 6.6.1", "values": {"volume": 15.11, "a": 2.852, "c": 3.716}, "minus_measured": {"volume": 0.45, "a": 0.022, "c": 0.056}, "volume_above_measured_percent": 3.1, "magnetic_order": "antiferromagnetic"}, {"method": "optB86b-vdW", "program": "VASP 6.6.1", "values": {"volume": 14.31, "a": 2.785, "c": 3.69}, "minus_measured": {"volume": -0.35, "a": -0.045, "c": 0.03}, "volume_above_measured_percent": -2.3, "magnetic_order": "antiferromagnetic"}, {"method": "optB88-vdW", "program": "VASP 6.6.1", "values": {"volume": 14.62, "a": 2.811, "c": 3.702}, "minus_measured": {"volume": -0.04, "a": -0.019, "c": 0.042}, "volume_above_measured_percent": -0.2, "magnetic_order": "antiferromagnetic"}, {"method": "PBE+D3", "program": "our DFT code", "values": {"volume": 14.16, "a": 2.773, "c": 3.684}, "minus_measured": {"volume": -0.5, "a": -0.057, "c": 0.024}, "volume_above_measured_percent": -3.4, "magnetic_order": "antiferromagnetic", "vCPU_hours": 0.3, "longest_run": "Our DFT code, PBE+D3 single point with band energies (4 atoms, 3,718 k-points, bands at 333 k-points, spin-polarised): 28 s on 4 vCPUs (AMD EPYC)"}, {"method": "rev-vdW-DF2", "program": "VASP 6.6.1", "values": {"volume": 14.34, "a": 2.786, "c": 3.694}, "minus_measured": {"volume": -0.32, "a": -0.044, "c": 0.034}, "volume_above_measured_percent": -2.2, "magnetic_order": "antiferromagnetic"}, {"method": "revPBE+D3", "program": "our DFT code", "values": {"volume": 14.03, "a": 2.765, "c": 3.67}, "minus_measured": {"volume": -0.63, "a": -0.065, "c": 0.01}, "volume_above_measured_percent": -4.3, "magnetic_order": "antiferromagnetic", "vCPU_hours": 0.29, "longest_run": "Our DFT code, revPBE+D3 single point with band energies (4 atoms, 3,718 k-points, bands at 322 k-points, spin-polarised): 26 s on 4 vCPUs (AMD EPYC)"}, {"method": "rVV10", "program": "VASP 6.6.1", "values": {"volume": 14.94, "a": 2.828, "c": 3.735}, "minus_measured": {"volume": 0.28, "a": -0.002, "c": 0.075}, "volume_above_measured_percent": 1.9, "magnetic_order": "antiferromagnetic"}, {"method": "vdW-DF-cx", "program": "VASP 6.6.1", "values": {"volume": 14.11, "a": 2.769, "c": 3.68}, "minus_measured": {"volume": -0.55, "a": -0.061, "c": 0.02}, "volume_above_measured_percent": -3.7, "magnetic_order": "antiferromagnetic"}, {"method": "vdW-DF2", "program": "VASP 6.6.1", "values": {"volume": 15.99, "a": 2.912, "c": 3.774}, "minus_measured": {"volume": 1.33, "a": 0.082, "c": 0.114}, "volume_above_measured_percent": 9.1, "magnetic_order": "antiferromagnetic"}, {"method": "vdW-DF3-opt2", "program": "VASP 6.6.1", "values": {"volume": 14.29, "a": 2.782, "c": 3.692}, "minus_measured": {"volume": -0.37, "a": -0.048, "c": 0.032}, "volume_above_measured_percent": -2.5, "magnetic_order": "antiferromagnetic"}], "meta-GGAs": [{"method": "LAK", "program": "VASP 6.6.1", "values": {"volume": 15.54, "a": 2.926, "c": 3.63}, "minus_measured": {"volume": 0.88, "a": 0.096, "c": -0.03}, "volume_above_measured_percent": 6.0, "magnetic_order": "antiferromagnetic"}, {"method": "MS2", "program": "VASP 6.6.1", "notes": ["In our tests on magnetic metals, MS2's runs in VASP on one structure settled in states up to 0.17 eV per atom apart."], "values": {"volume": 14.27, "a": 2.789, "c": 3.67}, "minus_measured": {"volume": -0.39, "a": -0.041, "c": 0.01}, "volume_above_measured_percent": -2.6, "magnetic_order": "antiferromagnetic"}, {"method": "OFR2", "program": "VASP 6.6.1", "values": {"volume": 14.17, "a": 2.781, "c": 3.663}, "minus_measured": {"volume": -0.49, "a": -0.049, "c": 0.003}, "volume_above_measured_percent": -3.3, "magnetic_order": "antiferromagnetic"}, {"method": "revTPSS", "program": "VASP 6.6.1", "values": {"volume": 14.13, "a": 2.773, "c": 3.675}, "minus_measured": {"volume": -0.53, "a": -0.057, "c": 0.015}, "volume_above_measured_percent": -3.6, "magnetic_order": "antiferromagnetic"}, {"method": "r²SCAN", "program": "our DFT code", "values": {"volume": 14.69, "a": 2.834, "c": 3.659}, "minus_measured": {"volume": 0.03, "a": 0.004, "c": -0.001}, "volume_above_measured_percent": 0.3, "magnetic_order": "antiferromagnetic", "vCPU_hours": 0.6, "longest_run": "Our DFT code, r²SCAN single point (8 atoms, 432 k-points, spin-polarised, light settings): 34 s on 4 vCPUs (Intel Xeon)"}, {"method": "r²SCAN", "program": "VASP 6.6.1", "values": {"volume": 14.71, "a": 2.836, "c": 3.657}, "minus_measured": {"volume": 0.05, "a": 0.006, "c": -0.003}, "volume_above_measured_percent": 0.4, "magnetic_order": "antiferromagnetic"}, {"method": "r²SCAN+D3", "program": "our DFT code", "values": {"volume": 14.48, "a": 2.819, "c": 3.644}, "minus_measured": {"volume": -0.18, "a": -0.011, "c": -0.016}, "volume_above_measured_percent": -1.2, "magnetic_order": "antiferromagnetic", "vCPU_hours": 0.41, "longest_run": "Our DFT code, r²SCAN+D3 single point (8 atoms, 432 k-points, spin-polarised, light settings): 18 s on 4 vCPUs (AMD EPYC)"}, {"method": "r²SCAN+D4", "program": "our DFT code", "values": {"volume": 14.57, "a": 2.825, "c": 3.651}, "minus_measured": {"volume": -0.09, "a": -0.005, "c": -0.009}, "volume_above_measured_percent": -0.6, "magnetic_order": "antiferromagnetic", "vCPU_hours": 0.43, "longest_run": "Our DFT code, r²SCAN+D4 relaxation (4 atoms, 3,528 k-points, spin-polarised, 5 steps): 20 s on 16 vCPUs (Intel Xeon)"}, {"method": "r²SCAN+rVV10", "program": "our DFT code", "values": {"volume": 14.5, "a": 2.82, "c": 3.647}, "minus_measured": {"volume": -0.16, "a": -0.01, "c": -0.013}, "volume_above_measured_percent": -1.0, "magnetic_order": "antiferromagnetic", "vCPU_hours": 0.52, "longest_run": "Our DFT code, r²SCAN+rVV10 relaxation (2 atoms, 2,880 k-points, spin-polarised, 6 steps): 18 s on 4 vCPUs (AMD EPYC)"}, {"method": "SCAN", "program": "VASP 6.6.1", "values": {"volume": 14.29, "a": 2.793, "c": 3.663}, "minus_measured": {"volume": -0.37, "a": -0.037, "c": 0.003}, "volume_above_measured_percent": -2.5, "magnetic_order": "antiferromagnetic"}], "hybrid functionals": [{"method": "B3LYP", "program": "our DFT code", "values": {"volume": 15.71, "a": 2.921, "c": 3.684}, "minus_measured": {"volume": 1.05, "a": 0.091, "c": 0.024}, "volume_above_measured_percent": 7.2, "magnetic_order": "antiferromagnetic", "vCPU_hours": 12, "longest_run": "Our DFT code, B3LYP relaxation (4 atoms, 864 k-points, spin-polarised, 7 steps): 14 min on 16 vCPUs (AMD EPYC)"}, {"method": "HSE06", "program": "our DFT code", "values": {"volume": 15.1, "a": 2.877, "c": 3.649}, "minus_measured": {"volume": 0.44, "a": 0.047, "c": -0.011}, "volume_above_measured_percent": 3.0, "magnetic_order": "antiferromagnetic", "vCPU_hours": 8.5, "longest_run": "Our DFT code, HSE06 relaxation (4 atoms, 864 k-points, spin-polarised, 5 steps): 11 min on 16 vCPUs (Intel Xeon)"}, {"method": "HSE06+D3", "program": "our DFT code", "values": {"volume": 14.47, "a": 2.833, "c": 3.607}, "minus_measured": {"volume": -0.19, "a": 0.003, "c": -0.053}, "volume_above_measured_percent": -1.3, "magnetic_order": "antiferromagnetic", "vCPU_hours": 7.1, "longest_run": "Our DFT code, HSE06+D3 relaxation (2 atoms, 1,728 k-points, spin-polarised, 5 steps): 10 min on 16 vCPUs (Intel Xeon)"}, {"method": "HSEsol", "program": "our DFT code", "values": {"volume": 14.63, "a": 2.842, "c": 3.624}, "minus_measured": {"volume": -0.03, "a": 0.012, "c": -0.036}, "volume_above_measured_percent": -0.1, "magnetic_order": "antiferromagnetic", "vCPU_hours": 7.1, "longest_run": "Our DFT code, HSEsol relaxation (4 atoms, 864 k-points, spin-polarised, 5 steps): 7.5 min on 16 vCPUs (AMD EPYC)"}, {"method": "PBE0", "program": "our DFT code", "values": {"volume": 15.09, "a": 2.876, "c": 3.65}, "minus_measured": {"volume": 0.43, "a": 0.046, "c": -0.01}, "volume_above_measured_percent": 3.0, "magnetic_order": "antiferromagnetic", "vCPU_hours": 12, "longest_run": "Our DFT code, PBE0 relaxation (4 atoms, 864 k-points, spin-polarised, 5 steps): 23 min on 16 vCPUs (Intel Xeon)"}, {"method": "r²SCAN0", "program": "our DFT code", "values": {"volume": 15.08, "a": 2.888, "c": 3.617}, "minus_measured": {"volume": 0.42, "a": 0.058, "c": -0.043}, "volume_above_measured_percent": 2.9, "magnetic_order": "antiferromagnetic", "vCPU_hours": 9.4, "longest_run": "Our DFT code, r²SCAN0 relaxation (4 atoms, 864 k-points, spin-polarised, 5 steps): 11 min on 16 vCPUs (Intel Xeon)"}, {"method": "r²SCANh", "program": "our DFT code", "values": {"volume": 14.87, "a": 2.858, "c": 3.642}, "minus_measured": {"volume": 0.21, "a": 0.028, "c": -0.018}, "volume_above_measured_percent": 1.5, "magnetic_order": "antiferromagnetic", "vCPU_hours": 8.5, "longest_run": "Our DFT code, r²SCANh relaxation (2 atoms, 1,728 k-points, spin-polarised, 5 steps): 14 min on 16 vCPUs (Intel Xeon)"}]}, "without_a_value": [{"methods": ["PBE+U in our DFT code"], "why": "Our set-up doesn't run it: PBE+U's Hubbard U and elements' energies were fitted to oxides, and don't hold in an alloy."}, {"methods": ["r²SCAN-L in VASP"], "why": "Our set-up doesn't run it."}]}